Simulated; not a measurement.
{"formula": "IrS2", "space_group": "Pnma", "property": "cell", "units": {"volume": "Å³ per atom", "a": "Å", "b": "Å", "c": "Å"}, "notes": ["The measured volume is a single paper's, mostly at room temperature, and other papers' can differ from it by 1 or 2%.", "A calculated cell leaves out zero-point and thermal expansion, unless its method names them.", "The starting structure is a measured one from the Crystallography Open Database, with 24 atoms in the primitive cell.", "A method without structure_from relaxed the crystal itself. Its time sums all of its runs on this crystal, with any search of magnetic orders. A method with structure_from starts from that ground state, whose runs its time leaves out, and so does one with relaxed_again_from, which then relaxes the crystal by its own method. Runs on elements and free atoms, which many crystals share, are mostly left out too. Machines differ, so like runs' times can differ severalfold. K-points are counted before symmetry."], "measured": [{"quantity": "volume", "value": 16.54, "conditions": "at an unlisted temperature", "source": "Jobic et al., Journal of Solid State Chemistry 89, 315, 1990; COD 1538595"}, {"quantity": "a", "value": 19.791, "conditions": "at an unlisted temperature", "source": "Jobic et al., Journal of Solid State Chemistry 89, 315, 1990; COD 1538595"}, {"quantity": "b", "value": 3.567, "conditions": "at an unlisted temperature", "source": "Jobic et al., Journal of Solid State Chemistry 89, 315, 1990; COD 1538595"}, {"quantity": "c", "value": 5.624, "conditions": "at an unlisted temperature", "source": "Jobic et al., Journal of Solid State Chemistry 89, 315, 1990; COD 1538595"}], "calculated": {"learned potentials": [{"method": "MACE-MPA-0 (a learned potential that was trained on PBE), at its own relaxed structure and not DFT's", "program": "UPET 0.3.1; MACE 0.3.16; ASE 3.30", "calculation": "a look by learned potentials", "values": {"volume": 17.38}, "minus_measured": {"volume": 0.84}, "vCPU_hours": 0.43, "longest_run": "The learned potentials MACE-MPA-0, PET-MAD, PET-OMat and PET-OMATPES, relaxation in each (32 atoms): 1.9 min on 4 vCPUs (AMD EPYC)", "time_is_shared_with": ["PET-MAD", "PET-OMATPES", "PET-OMat"]}, {"method": "PET-MAD (a learned potential that was trained on r²SCAN), at its own relaxed structure and not DFT's", "program": "UPET 0.3.1; MACE 0.3.16; ASE 3.30", "calculation": "a look by learned potentials", "values": {"volume": 16.91}, "minus_measured": {"volume": 0.37}, "vCPU_hours": 0.43, "longest_run": "The learned potentials MACE-MPA-0, PET-MAD, PET-OMat and PET-OMATPES, relaxation in each (32 atoms): 1.9 min on 4 vCPUs (AMD EPYC)", "time_is_shared_with": ["PET-OMATPES", "PET-OMat", "MACE-MPA-0"]}, {"method": "PET-OMat (a learned potential that was trained on PBE), at its own relaxed structure and not DFT's", "program": "UPET 0.3.1; MACE 0.3.16; ASE 3.30", "calculation": "a look by learned potentials", "values": {"volume": 17.13}, "minus_measured": {"volume": 0.59}, "vCPU_hours": 0.43, "longest_run": "The learned potentials MACE-MPA-0, PET-MAD, PET-OMat and PET-OMATPES, relaxation in each (32 atoms): 1.9 min on 4 vCPUs (AMD EPYC)", "time_is_shared_with": ["PET-MAD", "PET-OMATPES", "MACE-MPA-0"]}, {"method": "PET-OMATPES (a learned potential that was trained on r²SCAN), at its own relaxed structure and not DFT's", "program": "UPET 0.3.1; MACE 0.3.16; ASE 3.30", "calculation": "a look by learned potentials", "values": {"volume": 16.83}, "minus_measured": {"volume": 0.29}, "vCPU_hours": 0.43, "longest_run": "The learned potentials MACE-MPA-0, PET-MAD, PET-OMat and PET-OMATPES, relaxation in each (32 atoms): 1.9 min on 4 vCPUs (AMD EPYC)", "time_is_shared_with": ["PET-MAD", "PET-OMat", "MACE-MPA-0"]}], "the local density approximation": [{"method": "LDA", "program": "our DFT code", "values": {"volume": 16.17, "a": 19.587, "b": 3.558, "c": 5.569}, "minus_measured": {"volume": -0.37, "a": -0.204, "b": -0.009, "c": -0.055}, "volume_above_measured_percent": -2.3, "vCPU_hours": 0.7, "longest_run": "Our DFT code, LDA relaxation (24 atoms, 48 k-points, 8 steps): 1.8 min on 16 vCPUs (AMD EPYC)"}], "GGAs": [{"method": "AM05", "program": "VASP 6.6.1", "values": {"volume": 16.43, "a": 19.712, "b": 3.572, "c": 5.6}, "minus_measured": {"volume": -0.11, "a": -0.079, "b": 0.005, "c": -0.024}, "volume_above_measured_percent": -0.7}, {"method": "BLYP", "program": "our DFT code", "values": {"volume": 18.25, "a": 20.564, "b": 3.666, "c": 5.81}, "minus_measured": {"volume": 1.71, "a": 0.773, "b": 0.099, "c": 0.186}, "volume_above_measured_percent": 10.3, "vCPU_hours": 0.8, "longest_run": "Our DFT code, BLYP relaxation (24 atoms, 48 k-points, 10 steps): 1.7 min on 16 vCPUs (Intel Xeon)"}, {"method": "PBE", "program": "VASP 6.6.1", "values": {"volume": 17.11, "a": 20.033, "b": 3.609, "c": 5.681}, "minus_measured": {"volume": 0.57, "a": 0.242, "b": 0.042, "c": 0.057}, "volume_above_measured_percent": 3.4}, {"method": "PBE", "program": "our DFT code", "values": {"volume": 17.11, "a": 20.029, "b": 3.609, "c": 5.68}, "minus_measured": {"volume": 0.57, "a": 0.238, "b": 0.042, "c": 0.056}, "volume_above_measured_percent": 3.4, "vCPU_hours": 0.43, "longest_run": "Our DFT code, PBE single point (24 atoms, 24 k-points, spin-polarised): 41 s on 4 vCPUs (Intel Xeon)"}, {"method": "PBEsol", "program": "our DFT code", "values": {"volume": 16.46, "a": 19.717, "b": 3.575, "c": 5.603}, "minus_measured": {"volume": -0.08, "a": -0.074, "b": 0.008, "c": -0.021}, "volume_above_measured_percent": -0.5, "vCPU_hours": 0.39, "longest_run": "Our DFT code, PBEsol single point (24 atoms, 24 k-points, spin-polarised): 40 s on 4 vCPUs (Intel Xeon)"}, {"method": "PBEsol", "program": "VASP 6.6.1", "values": {"volume": 16.46, "a": 19.721, "b": 3.575, "c": 5.603}, "minus_measured": {"volume": -0.08, "a": -0.07, "b": 0.008, "c": -0.021}, "volume_above_measured_percent": -0.5}, {"method": "revPBE", "program": "our DFT code", "values": {"volume": 17.37, "a": 20.155, "b": 3.622, "c": 5.712}, "minus_measured": {"volume": 0.83, "a": 0.364, "b": 0.055, "c": 0.088}, "volume_above_measured_percent": 5.0, "vCPU_hours": 0.42, "longest_run": "Our DFT code, revPBE relaxation (24 atoms, 48 k-points, 8 steps): 44 s on 16 vCPUs (Intel Xeon)"}, {"method": "RPBE", "program": "our DFT code", "values": {"volume": 17.48, "a": 20.206, "b": 3.626, "c": 5.725}, "minus_measured": {"volume": 0.94, "a": 0.415, "b": 0.059, "c": 0.101}, "volume_above_measured_percent": 5.7, "vCPU_hours": 0.44, "longest_run": "Our DFT code, RPBE relaxation (24 atoms, 48 k-points, 8 steps): 43 s on 16 vCPUs (AMD EPYC)"}], "GGAs with dispersion forces": [{"method": "BEEF-vdW", "program": "VASP 6.6.1", "values": {"volume": 17.29, "a": 20.131, "b": 3.611, "c": 5.708}, "minus_measured": {"volume": 0.75, "a": 0.34, "b": 0.044, "c": 0.084}, "volume_above_measured_percent": 4.5}, {"method": "optB86b-vdW", "program": "VASP 6.6.1", "values": {"volume": 16.86, "a": 19.926, "b": 3.591, "c": 5.654}, "minus_measured": {"volume": 0.32, "a": 0.135, "b": 0.024, "c": 0.03}, "volume_above_measured_percent": 1.9}, {"method": "optB88-vdW", "program": "VASP 6.6.1", "values": {"volume": 17.23, "a": 20.106, "b": 3.61, "c": 5.697}, "minus_measured": {"volume": 0.69, "a": 0.315, "b": 0.043, "c": 0.073}, "volume_above_measured_percent": 4.1}, {"method": "PBE+D3", "program": "our DFT code", "values": {"volume": 16.55, "a": 19.766, "b": 3.578, "c": 5.616}, "minus_measured": {"volume": 0.01, "a": -0.025, "b": 0.011, "c": -0.008}, "volume_above_measured_percent": 0.0, "vCPU_hours": 0.52, "longest_run": "Our DFT code, PBE+D3 relaxation (24 atoms, 48 k-points, 8 steps): 48 s on 16 vCPUs (AMD EPYC)"}, {"method": "rev-vdW-DF2", "program": "VASP 6.6.1", "values": {"volume": 16.88, "a": 19.933, "b": 3.593, "c": 5.656}, "minus_measured": {"volume": 0.34, "a": 0.142, "b": 0.026, "c": 0.032}, "volume_above_measured_percent": 2.0}, {"method": "revPBE+D3", "program": "our DFT code", "values": {"volume": 16.26, "a": 19.641, "b": 3.558, "c": 5.583}, "minus_measured": {"volume": -0.28, "a": -0.15, "b": -0.009, "c": -0.041}, "volume_above_measured_percent": -1.7, "vCPU_hours": 0.55, "longest_run": "Our DFT code, revPBE+D3 relaxation (24 atoms, 48 k-points, 8 steps): 47 s on 16 vCPUs (Intel Xeon)"}, {"method": "rVV10", "program": "VASP 6.6.1", "values": {"volume": 17.6, "a": 20.252, "b": 3.636, "c": 5.736}, "minus_measured": {"volume": 1.06, "a": 0.461, "b": 0.069, "c": 0.112}, "volume_above_measured_percent": 6.4}, {"method": "vdW-DF-cx", "program": "VASP 6.6.1", "values": {"volume": 16.62, "a": 19.814, "b": 3.579, "c": 5.625}, "minus_measured": {"volume": 0.08, "a": 0.023, "b": 0.012, "c": 0.001}, "volume_above_measured_percent": 0.5}, {"method": "vdW-DF2", "program": "VASP 6.6.1", "values": {"volume": 18.81, "a": 20.809, "b": 3.694, "c": 5.871}, "minus_measured": {"volume": 2.27, "a": 1.018, "b": 0.127, "c": 0.247}, "volume_above_measured_percent": 13.7}, {"method": "vdW-DF3-opt2", "program": "VASP 6.6.1", "values": {"volume": 16.82, "a": 19.905, "b": 3.59, "c": 5.649}, "minus_measured": {"volume": 0.28, "a": 0.114, "b": 0.023, "c": 0.025}, "volume_above_measured_percent": 1.7}], "meta-GGAs": [{"method": "LAK", "program": "VASP 6.6.1", "values": {"volume": 17.36, "a": 20.162, "b": 3.61, "c": 5.724}, "minus_measured": {"volume": 0.82, "a": 0.371, "b": 0.043, "c": 0.1}, "volume_above_measured_percent": 4.9}, {"method": "MS2", "program": "VASP 6.6.1", "values": {"volume": 16.67, "a": 19.858, "b": 3.575, "c": 5.637}, "minus_measured": {"volume": 0.13, "a": 0.067, "b": 0.008, "c": 0.013}, "volume_above_measured_percent": 0.8}, {"method": "OFR2", "program": "VASP 6.6.1", "values": {"volume": 16.7, "a": 19.89, "b": 3.575, "c": 5.635}, "minus_measured": {"volume": 0.16, "a": 0.099, "b": 0.008, "c": 0.011}, "volume_above_measured_percent": 0.9}, {"method": "revTPSS", "program": "VASP 6.6.1", "values": {"volume": 16.73, "a": 19.895, "b": 3.578, "c": 5.64}, "minus_measured": {"volume": 0.19, "a": 0.104, "b": 0.011, "c": 0.016}, "volume_above_measured_percent": 1.1}, {"method": "r²SCAN", "program": "our DFT code", "values": {"volume": 16.83, "a": 19.947, "b": 3.58, "c": 5.655}, "minus_measured": {"volume": 0.29, "a": 0.156, "b": 0.013, "c": 0.031}, "volume_above_measured_percent": 1.7, "vCPU_hours": 0.87, "longest_run": "Our DFT code, r²SCAN relaxation (24 atoms, 48 k-points, 10 steps): 75 s on 16 vCPUs (AMD EPYC)"}, {"method": "r²SCAN", "program": "VASP 6.6.1", "values": {"volume": 16.83, "a": 19.95, "b": 3.58, "c": 5.656}, "minus_measured": {"volume": 0.29, "a": 0.159, "b": 0.013, "c": 0.032}, "volume_above_measured_percent": 1.7}, {"method": "r²SCAN", "program": "ABINIT 10.8.3", "values": {"volume": 16.86, "a": 19.962, "b": 3.582, "c": 5.658}, "minus_measured": {"volume": 0.32, "a": 0.171, "b": 0.015, "c": 0.034}, "volume_above_measured_percent": 1.9}, {"method": "r²SCAN+D3", "program": "our DFT code", "values": {"volume": 16.58, "a": 19.835, "b": 3.567, "c": 5.626}, "minus_measured": {"volume": 0.04, "a": 0.044, "b": 0.0, "c": 0.002}, "volume_above_measured_percent": 0.2, "vCPU_hours": 0.76, "longest_run": "Our DFT code, r²SCAN+D3 relaxation (24 atoms, 48 k-points, 8 steps): 80 s on 16 vCPUs (Intel Xeon)"}, {"method": "r²SCAN+D4", "program": "our DFT code", "values": {"volume": 16.64, "a": 19.862, "b": 3.57, "c": 5.633}, "minus_measured": {"volume": 0.1, "a": 0.071, "b": 0.003, "c": 0.009}, "volume_above_measured_percent": 0.6, "vCPU_hours": 0.55, "longest_run": "Our DFT code, r²SCAN+D4 single point (24 atoms, 24 k-points, spin-polarised): 82 s on 4 vCPUs (Intel Xeon)"}, {"method": "r²SCAN+rVV10", "program": "our DFT code", "values": {"volume": 16.65, "a": 19.864, "b": 3.57, "c": 5.633}, "minus_measured": {"volume": 0.11, "a": 0.073, "b": 0.003, "c": 0.009}, "volume_above_measured_percent": 0.6, "vCPU_hours": 0.86, "longest_run": "Our DFT code, r²SCAN+rVV10 single point (24 atoms, 24 k-points, spin-polarised): 97 s on 4 vCPUs (Intel Xeon)"}, {"method": "r²SCAN-L", "program": "VASP 6.6.1", "values": {"volume": 17.11, "a": 20.088, "b": 3.596, "c": 5.686}, "minus_measured": {"volume": 0.57, "a": 0.297, "b": 0.029, "c": 0.062}, "volume_above_measured_percent": 3.4}, {"method": "SCAN", "program": "VASP 6.6.1", "values": {"volume": 16.63, "a": 19.866, "b": 3.567, "c": 5.632}, "minus_measured": {"volume": 0.09, "a": 0.075, "b": 0.0, "c": 0.008}, "volume_above_measured_percent": 0.5}], "hybrid functionals": [{"method": "B3LYP", "program": "our DFT code", "values": {"volume": 17.46, "a": 20.16, "b": 3.623, "c": 5.735}, "minus_measured": {"volume": 0.92, "a": 0.369, "b": 0.056, "c": 0.111}, "volume_above_measured_percent": 5.5, "vCPU_hours": 13, "longest_run": "Our DFT code, B3LYP single point (24 atoms, 24 k-points, spin-polarised): 12 min on 16 vCPUs (Intel Xeon)"}, {"method": "HSE06", "program": "our DFT code", "values": {"volume": 16.52, "a": 19.741, "b": 3.571, "c": 5.622}, "minus_measured": {"volume": -0.02, "a": -0.05, "b": 0.004, "c": -0.002}, "volume_above_measured_percent": -0.2, "vCPU_hours": 8.0, "longest_run": "Our DFT code, HSE06 relaxation (24 atoms, 24 k-points, 7 steps): 9.4 min on 16 vCPUs (AMD EPYC)"}, {"method": "HSE06", "program": "VASP 6.6.1", "values": {"volume": 16.49, "a": 19.759, "b": 3.565, "c": 5.618}, "minus_measured": {"volume": -0.05, "a": -0.032, "b": -0.002, "c": -0.006}, "volume_above_measured_percent": -0.3}, {"method": "HSE06+D3", "program": "our DFT code", "values": {"volume": 15.96, "a": 19.497, "b": 3.538, "c": 5.554}, "minus_measured": {"volume": -0.58, "a": -0.294, "b": -0.029, "c": -0.07}, "volume_above_measured_percent": -3.5, "vCPU_hours": 8.3, "longest_run": "Our DFT code, HSE06+D3 relaxation (24 atoms, 24 k-points, 9 steps): 9.1 min on 16 vCPUs (AMD EPYC)"}, {"method": "HSEsol", "program": "our DFT code", "values": {"volume": 16.16, "a": 19.581, "b": 3.55, "c": 5.579}, "minus_measured": {"volume": -0.38, "a": -0.21, "b": -0.017, "c": -0.045}, "volume_above_measured_percent": -2.3, "vCPU_hours": 8.5, "longest_run": "Our DFT code, HSEsol relaxation (24 atoms, 24 k-points, 9 steps): 9.5 min on 16 vCPUs (AMD EPYC)"}, {"method": "PBE0", "program": "our DFT code", "values": {"volume": 16.52, "a": 19.739, "b": 3.572, "c": 5.623}, "minus_measured": {"volume": -0.02, "a": -0.052, "b": 0.005, "c": -0.001}, "volume_above_measured_percent": -0.1, "vCPU_hours": 10, "longest_run": "Our DFT code, PBE0 relaxation (24 atoms, 24 k-points, 7 steps): 8.7 min on 16 vCPUs (AMD EPYC)"}, {"method": "r²SCAN0", "program": "our DFT code", "values": {"volume": 16.42, "a": 19.724, "b": 3.558, "c": 5.615}, "minus_measured": {"volume": -0.12, "a": -0.067, "b": -0.009, "c": -0.009}, "volume_above_measured_percent": -0.8, "vCPU_hours": 10, "longest_run": "Our DFT code, r²SCAN0 relaxation (24 atoms, 24 k-points, 8 steps): 11 min on 16 vCPUs (AMD EPYC)"}, {"method": "r²SCANh", "program": "our DFT code", "values": {"volume": 16.63, "a": 19.836, "b": 3.571, "c": 5.636}, "minus_measured": {"volume": 0.09, "a": 0.045, "b": 0.004, "c": 0.012}, "volume_above_measured_percent": 0.6, "vCPU_hours": 9.4, "longest_run": "Our DFT code, r²SCANh relaxation (24 atoms, 24 k-points, 7 steps): 9.2 min on 16 vCPUs (AMD EPYC)"}]}}